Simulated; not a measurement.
{"formula": "OsS2", "space_group": "Pa-3", "property": "formation and cohesive energy", "units": {"formation energy": "eV per atom", "cohesive energy": "eV per atom"}, "notes": ["A measured enthalpy of formation is usually for about 298 K, and from the elements in their standard states. It includes zero-point motion and the heat that the compound and its elements take up from 0 K, which a calculated formation energy leaves out.", "The measured volume is a single paper's, mostly at room temperature, and other papers' can differ from it by 1 or 2%.", "The starting structure is a measured one from the Crystallography Open Database, with 12 atoms in the primitive cell.", "A method without structure_from relaxed the crystal itself. Its time sums all of its runs on this crystal, with any search of magnetic orders. A method with structure_from starts from that ground state, whose runs its time leaves out, and so does one with relaxed_again_from, which then relaxes the crystal by its own method. Runs on elements and free atoms, which many crystals share, are mostly left out too. Machines differ, so like runs' times can differ severalfold. K-points are counted before symmetry."], "measured": [{"quantity": "enthalpy of formation", "value": -0.507, "conditions": "taken here to be of the form with space group Pa-3", "source": "quoted by Tiwari et al., arXiv:2101.04767, 2021"}, {"quantity": "cohesive energy", "value": 5.15, "conditions": "as an enthalpy, which we made from the first enthalpy of formation above and the elements' measured enthalpies of atomisation at 298 K", "source": "for the elements, Li, A Compendium of Geochemistry, 2000, Table I-2, mostly from the NBS tables of 1982; Cox et al., CODATA Key Values for Thermodynamics, 1989", "remark": "Vibrations, and the free atoms' spin–orbit coupling, usually put such a value below the cohesive energy that is calculated without them, most of all with light or with heavy elements."}], "calculated": {"learned potentials": [{"method": "MACE-MPA-0 (a learned potential that was trained on PBE), at its own relaxed structure and not DFT's", "program": "UPET 0.3.1; MACE 0.3.16; ASE 3.30", "values": {"formation energy": -0.364}, "minus_measured": {"formation energy": 0.143}, "vCPU_hours": 0.25, "longest_run": "The learned potentials MACE-MPA-0, PET-MAD, PET-OMat and PET-OMATPES, relaxation in each (32 atoms): 1.9 min on 4 vCPUs (AMD EPYC)", "time_is_shared_with": ["PET-MAD", "PET-OMATPES", "PET-OMat"]}, {"method": "PET-MAD (a learned potential that was trained on r²SCAN), at its own relaxed structure and not DFT's", "program": "UPET 0.3.1; MACE 0.3.16; ASE 3.30", "values": {"formation energy": -0.494}, "minus_measured": {"formation energy": 0.013}, "vCPU_hours": 0.25, "longest_run": "The learned potentials MACE-MPA-0, PET-MAD, PET-OMat and PET-OMATPES, relaxation in each (32 atoms): 1.9 min on 4 vCPUs (AMD EPYC)", "time_is_shared_with": ["PET-OMATPES", "PET-OMat", "MACE-MPA-0"]}, {"method": "PET-OMat (a learned potential that was trained on PBE), at its own relaxed structure and not DFT's", "program": "UPET 0.3.1; MACE 0.3.16; ASE 3.30", "values": {"formation energy": -0.355}, "minus_measured": {"formation energy": 0.152}, "vCPU_hours": 0.25, "longest_run": "The learned potentials MACE-MPA-0, PET-MAD, PET-OMat and PET-OMATPES, relaxation in each (32 atoms): 1.9 min on 4 vCPUs (AMD EPYC)", "time_is_shared_with": ["PET-MAD", "PET-OMATPES", "MACE-MPA-0"]}, {"method": "PET-OMATPES (a learned potential that was trained on r²SCAN), at its own relaxed structure and not DFT's", "program": "UPET 0.3.1; MACE 0.3.16; ASE 3.30", "values": {"formation energy": -0.486}, "minus_measured": {"formation energy": 0.021}, "vCPU_hours": 0.25, "longest_run": "The learned potentials MACE-MPA-0, PET-MAD, PET-OMat and PET-OMATPES, relaxation in each (32 atoms): 1.9 min on 4 vCPUs (AMD EPYC)", "time_is_shared_with": ["PET-MAD", "PET-OMat", "MACE-MPA-0"]}], "the local density approximation": [{"method": "LDA", "program": "our DFT code", "notes": ["Its PAW files were made for PBE, and in tests two programs' LDA formation energies typically differed by 0.01 eV per atom, and by 0.02 in oxides."], "values": {"formation energy": -0.588}, "minus_measured": {"formation energy": -0.081}, "volume_above_measured_percent": -2.4, "vCPU_hours": 0.14, "longest_run": "Our DFT code, LDA relaxation (12 atoms, 250 k-points, 5 steps): 21 s on 4 vCPUs (Intel Xeon)"}], "GGAs": [{"method": "BLYP", "program": "our DFT code", "values": {"formation energy": -0.268}, "minus_measured": {"formation energy": 0.239}, "volume_above_measured_percent": 8.8, "vCPU_hours": 0.15, "longest_run": "Our DFT code, BLYP single point (12 atoms, 250 k-points, spin-polarised, light settings): 23 s on 4 vCPUs (Intel Xeon)"}, {"method": "PBE", "program": "VASP 6.6.1", "values": {"formation energy": -0.362}, "minus_measured": {"formation energy": 0.145}, "volume_above_measured_percent": 2.4}, {"method": "PBE", "program": "our DFT code", "values": {"formation energy": -0.37}, "minus_measured": {"formation energy": 0.137}, "volume_above_measured_percent": 2.3, "vCPU_hours": 0.13, "longest_run": "Our DFT code, PBE single point (12 atoms, 250 k-points, spin-polarised, light settings): 24 s on 4 vCPUs (Intel Xeon)"}, {"method": "PBEsol", "program": "our DFT code", "values": {"formation energy": -0.515}, "minus_measured": {"formation energy": -0.008}, "volume_above_measured_percent": -1.0, "vCPU_hours": 0.15, "longest_run": "Our DFT code, PBEsol single point (12 atoms, 250 k-points, spin-polarised, light settings): 23 s on 4 vCPUs (Intel Xeon)"}, {"method": "PBEsol", "program": "VASP 6.6.1", "values": {"formation energy": -0.505}, "minus_measured": {"formation energy": 0.002}, "volume_above_measured_percent": -0.8}, {"method": "revPBE", "program": "our DFT code", "values": {"formation energy": -0.252}, "minus_measured": {"formation energy": 0.255}, "volume_above_measured_percent": 3.4, "vCPU_hours": 0.12, "longest_run": "Our DFT code, revPBE relaxation (12 atoms, 5×5×5 k-mesh, 7 steps): 19 s on 4 vCPUs (Intel Xeon)"}, {"method": "RPBE", "program": "our DFT code", "values": {"formation energy": -0.225}, "minus_measured": {"formation energy": 0.282}, "volume_above_measured_percent": 3.9, "vCPU_hours": 0.13, "longest_run": "Our DFT code, RPBE single point with band energies (12 atoms, 250 k-points, bands at 69 k-points): 18 s on 4 vCPUs (Intel Xeon)"}], "GGAs with dispersion forces": [{"method": "BEEF-vdW", "program": "VASP 6.6.1", "values": {"formation energy": -0.301}, "minus_measured": {"formation energy": 0.206}, "volume_above_measured_percent": 3.5}, {"method": "optB86b-vdW", "program": "VASP 6.6.1", "values": {"formation energy": -0.462}, "minus_measured": {"formation energy": 0.045}, "volume_above_measured_percent": 1.7}, {"method": "optB88-vdW", "program": "VASP 6.6.1", "values": {"formation energy": -0.449}, "minus_measured": {"formation energy": 0.058}, "volume_above_measured_percent": 3.8}, {"method": "PBE+D3", "program": "our DFT code", "values": {"formation energy": -0.502}, "minus_measured": {"formation energy": 0.005}, "volume_above_measured_percent": -0.2, "vCPU_hours": 0.14, "longest_run": "Our DFT code, PBE+D3 relaxation (12 atoms, 5×5×5 k-mesh, 5 steps): 16 s on 4 vCPUs (Intel Xeon)"}, {"method": "rev-vdW-DF2", "program": "VASP 6.6.1", "values": {"formation energy": -0.465}, "minus_measured": {"formation energy": 0.042}, "volume_above_measured_percent": 1.8}, {"method": "revPBE+D3", "program": "our DFT code", "values": {"formation energy": -0.561}, "minus_measured": {"formation energy": -0.054}, "volume_above_measured_percent": -1.5, "vCPU_hours": 0.12, "longest_run": "Our DFT code, revPBE+D3 single point with band energies (12 atoms, 250 k-points, bands at 98 k-points): 21 s on 4 vCPUs (Intel Xeon)"}, {"method": "rVV10", "program": "VASP 6.6.1", "values": {"formation energy": -0.389}, "minus_measured": {"formation energy": 0.118}, "volume_above_measured_percent": 6.3}, {"method": "vdW-DF-cx", "program": "VASP 6.6.1", "values": {"formation energy": -0.488}, "minus_measured": {"formation energy": 0.019}, "volume_above_measured_percent": 0.3}, {"method": "vdW-DF2", "program": "VASP 6.6.1", "values": {"formation energy": -0.331}, "minus_measured": {"formation energy": 0.176}, "volume_above_measured_percent": 13.1}, {"method": "vdW-DF3-opt2", "program": "VASP 6.6.1", "values": {"formation energy": -0.482}, "minus_measured": {"formation energy": 0.025}, "volume_above_measured_percent": 1.5}, {"method": "BEEF-vdW, with its ensemble's spread", "program": "VASP 6.6.1", "relaxed_again_from": "r²SCAN", "uncertainty_of_the_calculation": {"formation energy": 0.14}, "values": {"formation energy": -0.301}, "minus_measured": {"formation energy": 0.206}}], "meta-GGAs": [{"method": "LAK", "program": "VASP 6.6.1", "values": {"formation energy": -0.381}, "minus_measured": {"formation energy": 0.126}, "volume_above_measured_percent": 4.2}, {"method": "MS2", "program": "VASP 6.6.1", "values": {"formation energy": -0.301}, "minus_measured": {"formation energy": 0.206}, "volume_above_measured_percent": -0.1}, {"method": "OFR2", "program": "VASP 6.6.1", "notes": ["In our tests this functional took one or more elements, which it isn't run on, to energies that seem too low by over 0.1 eV per atom. A compound could do the same."], "values": {"formation energy": -0.461}, "minus_measured": {"formation energy": 0.046}, "volume_above_measured_percent": 0.5}, {"method": "revTPSS", "program": "VASP 6.6.1", "notes": ["In our tests this functional took one or more elements, which it isn't run on, to energies that seem too low by over 0.1 eV per atom. A compound could do the same."], "values": {"formation energy": -0.295}, "minus_measured": {"formation energy": 0.212}, "volume_above_measured_percent": 0.5}, {"method": "r²SCAN", "program": "our DFT code", "values": {"formation energy": -0.496, "cohesive energy": 5.17}, "minus_measured": {"formation energy": 0.011, "cohesive energy": 0.02}, "volume_above_measured_percent": 1.0, "vCPU_hours": 0.081, "longest_run": "Our DFT code, r²SCAN single point (12 atoms, 54 k-points, spin-polarised): 13 s on 4 vCPUs (Intel Xeon)"}, {"method": "r²SCAN", "program": "VASP 6.6.1", "values": {"formation energy": -0.501, "cohesive energy": 5.13}, "minus_measured": {"formation energy": 0.006, "cohesive energy": -0.02}, "volume_above_measured_percent": 1.1}, {"method": "r²SCAN", "program": "ABINIT 10.8.3", "values": {"formation energy": -0.491}, "minus_measured": {"formation energy": 0.016}, "volume_above_measured_percent": 1.6}, {"method": "r²SCAN+D3", "program": "our DFT code", "values": {"formation energy": -0.547}, "minus_measured": {"formation energy": -0.04}, "volume_above_measured_percent": -0.1, "vCPU_hours": 0.099, "longest_run": "Our DFT code, r²SCAN+D3 relaxation (12 atoms, 5×5×5 k-mesh, 6 steps): 22 s on 4 vCPUs (Intel Xeon)"}, {"method": "r²SCAN+D4", "program": "our DFT code", "values": {"formation energy": -0.538}, "minus_measured": {"formation energy": -0.031}, "volume_above_measured_percent": 0.3, "vCPU_hours": 0.1, "longest_run": "Our DFT code, r²SCAN+D4 relaxation (12 atoms, 5×5×5 k-mesh, 5 steps): 20 s on 4 vCPUs (Intel Xeon)"}, {"method": "r²SCAN+rVV10", "program": "our DFT code", "values": {"formation energy": -0.528, "cohesive energy": 5.44}, "minus_measured": {"formation energy": -0.021, "cohesive energy": 0.29}, "volume_above_measured_percent": 0.3, "vCPU_hours": 0.14, "longest_run": "Our DFT code, r²SCAN+rVV10 relaxation (12 atoms, 5×5×5 k-mesh, 4 steps): 32 s on 4 vCPUs (Intel Xeon)"}, {"method": "r²SCAN-L", "program": "VASP 6.6.1", "notes": ["In our tests this functional took one or more elements, which it isn't run on, to energies that seem too low by over 0.1 eV per atom. A compound could do the same."], "values": {"formation energy": -0.439}, "minus_measured": {"formation energy": 0.068}, "volume_above_measured_percent": 2.8}, {"method": "SCAN", "program": "VASP 6.6.1", "values": {"formation energy": -0.432}, "minus_measured": {"formation energy": 0.075}, "volume_above_measured_percent": -0.1}, {"method": "r²SCAN+rVV10, corrected for spin–orbit coupling", "program": "our DFT code", "structure_from": "r²SCAN+rVV10", "spin_orbit_shift_from": {"formation energy": "r²SCAN+rVV10+SOC in our DFT code", "cohesive energy": "r²SCAN+rVV10+SOC in our DFT code"}, "values": {"formation energy": -0.512, "cohesive energy": 5.3}, "minus_measured": {"formation energy": -0.005, "cohesive energy": 0.15}, "vCPU_hours": 0.8, "longest_run": "Our DFT code, r²SCAN+rVV10+SOC single point with band energies (12 atoms, 5×5×5 k-mesh, with a search for the band edges over many further k-points): 2.1 min on 16 vCPUs (Intel Xeon)"}, {"method": "r²SCAN, corrected for spin–orbit coupling", "program": "our DFT code", "structure_from": "r²SCAN", "spin_orbit_shift_from": {"formation energy": "r²SCAN+SOC in our DFT code", "cohesive energy": "r²SCAN+SOC in our DFT code"}, "values": {"formation energy": -0.481, "cohesive energy": 5.03}, "minus_measured": {"formation energy": 0.026, "cohesive energy": -0.12}, "vCPU_hours": 0.083, "H100_GPU_hours": 0.0017, "longest_run": "Our DFT code, r²SCAN+SOC single point with band energies (12 atoms, 5×5×5 k-mesh, bands at 9 k-points): 45 s on 4 vCPUs (Intel Xeon 6975P-C)"}], "hybrid functionals": [{"method": "B3LYP", "program": "our DFT code", "values": {"formation energy": -0.432}, "minus_measured": {"formation energy": 0.075}, "volume_above_measured_percent": 4.6, "vCPU_hours": 1.9, "longest_run": "Our DFT code, B3LYP relaxation (12 atoms, 54 k-points, 5 steps): 2.5 min on 16 vCPUs (AMD EPYC)"}, {"method": "HSE06", "program": "our DFT code", "values": {"formation energy": -0.538}, "minus_measured": {"formation energy": -0.031}, "volume_above_measured_percent": -0.8, "vCPU_hours": 1.5, "longest_run": "Our DFT code, HSE06 single point with band energies (12 atoms, 5×5×5 k-mesh, bands at 2 k-points): 87 s on 16 vCPUs (Intel Xeon)"}, {"method": "HSE06", "program": "VASP 6.6.1", "values": {"formation energy": -0.542}, "minus_measured": {"formation energy": -0.035}, "volume_above_measured_percent": -0.9}, {"method": "HSE06+D3", "program": "our DFT code", "values": {"formation energy": -0.65}, "minus_measured": {"formation energy": -0.143}, "volume_above_measured_percent": -3.5, "vCPU_hours": 1.6, "longest_run": "Our DFT code, HSE06+D3 relaxation (12 atoms, 54 k-points, 5 steps): 1.7 min on 16 vCPUs (Intel Xeon)"}, {"method": "HSEsol", "program": "our DFT code", "values": {"formation energy": -0.639}, "minus_measured": {"formation energy": -0.132}, "volume_above_measured_percent": -2.6, "vCPU_hours": 1.5, "longest_run": "Our DFT code, HSEsol relaxation (12 atoms, 54 k-points, 5 steps): 2.2 min on 16 vCPUs (Intel Xeon)"}, {"method": "PBE0", "program": "our DFT code", "values": {"formation energy": -0.551}, "minus_measured": {"formation energy": -0.044}, "volume_above_measured_percent": -0.7, "vCPU_hours": 1.9, "longest_run": "Our DFT code, PBE0 relaxation (12 atoms, 54 k-points, 5 steps): 2.1 min on 16 vCPUs (Intel Xeon)"}, {"method": "r²SCAN0", "program": "our DFT code", "values": {"formation energy": -0.63}, "minus_measured": {"formation energy": -0.123}, "volume_above_measured_percent": -1.1, "vCPU_hours": 1.7, "longest_run": "Our DFT code, r²SCAN0 relaxation (12 atoms, 54 k-points, 5 steps): 1.7 min on 16 vCPUs (Intel Xeon)"}, {"method": "r²SCANh", "program": "our DFT code", "values": {"formation energy": -0.546}, "minus_measured": {"formation energy": -0.039}, "volume_above_measured_percent": 0.1, "vCPU_hours": 1.6, "longest_run": "Our DFT code, r²SCANh relaxation (12 atoms, 54 k-points, 5 steps): 2.4 min on 16 vCPUs (Intel Xeon)"}, {"method": "HSE06, corrected for spin–orbit coupling", "program": "our DFT code", "structure_from": "HSE06", "spin_orbit_shift_from": {"formation energy": "r²SCAN+SOC in our DFT code"}, "values": {"formation energy": -0.522}, "minus_measured": {"formation energy": -0.015}, "vCPU_hours": 0.34, "longest_run": "Our DFT code, HSE06+SOC single point with band energies (12 atoms, 3×3×3 k-mesh, bands at 1 k-point): 38 s on 16 vCPUs (AMD EPYC)"}], "the RPA": [{"method": "RPA", "program": "VASP 6.6.1", "structure_from": "r²SCAN", "uncertainty_of_the_calculation": {"formation energy": 0.03, "cohesive energy": 0.21}, "notes": ["The RPA's orbitals, r²SCAN's and not PBEsol's, were chosen here partly because they matched measured energies and volumes slightly better, in tests that may have included this crystal."], "values": {"formation energy": -0.45, "cohesive energy": 5.17}, "minus_measured": {"formation energy": 0.06, "cohesive energy": 0.02}}]}, "without_a_value": [{"methods": ["AM05 in VASP"], "why": "It ran, and gave no value of this that we count. Its report says: Elemental S couldn't be calculated in AM05, so there is no formation energy."}, {"methods": ["AFQMC on cohesion, on r²SCAN in our DFT code"], "why": "Our set-up doesn't run it: The RPA that corrects AFQMC could outlast the 20 hours that a run is given here. That limit goes by the cell's volume and electrons, the number of its symmetry operations, and an estimate of its k-mesh, which changes in steps, so that a slightly larger cell can be within it. It is reached sooner with the d shell of Os."}, {"methods": ["diffusion Monte Carlo on cohesion, on r²SCAN in our DFT code"], "why": "Our set-up doesn't run it: This tool has no energy for a free atom of Os."}]}